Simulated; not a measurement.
{"formula": "CaF2", "space_group": "Fm-3m", "property": "permittivity and refractive index", "units": {}, "notes": ["A static permittivity can change greatly with temperature where a phonon is soft.", "An index that is measured with visible or near-infrared light lies above its long-wavelength limit, and the more so the nearer the light is to the gap.", "The starting structure is a measured one from the Crystallography Open Database, with 3 atoms in the primitive cell.", "A method without structure_from relaxed the crystal itself. Its time sums all of its runs on this crystal, with any search of magnetic orders. A method with structure_from starts from that ground state, whose runs its time leaves out, and so does one with relaxed_again_from, which then relaxes the crystal by its own method. Runs on elements and free atoms, which many crystals share, are mostly left out too. Machines differ, so like runs' times can differ severalfold. K-points are counted before symmetry."], "measured": [{"quantity": "static permittivity", "value": 6.8, "conditions": "at 300 K, by the method of substitution, on single crystals", "source": "Andeen et al., Journal of Applied Physics, 1971"}, {"quantity": "electronic permittivity", "value": 2.05, "conditions": "at 300 K, by infrared reflectivity, on a single crystal", "source": "Aleshchenko et al., arXiv:2012.01962, 2020"}, {"quantity": "refractive index", "value": 1.429, "conditions": "for light of 1 μm, at 295 K, by minimum-deviation refractometry, on a single crystal", "source": "Leviton et al., arXiv:0805.0096, 2008"}], "calculated": {"the local density approximation": [{"method": "LDA", "program": "our DFT code", "structure_from": "LDA", "calculation": "the dielectric response", "qualified_as": {"refractive index": "of the electrons alone, at long wavelengths; not at the measured wavelength"}, "values": {"static permittivity": 7.27, "electronic permittivity": 2.37, "refractive index": 1.54}, "minus_measured": {"static permittivity": 0.47, "electronic permittivity": 0.32}, "vCPU_hours": 0.0044, "longest_run": "Our DFT code, LDA DFPT Γ-point phonons, permittivity and Born charges with their ground state (3 atoms, 6×6×6 k-mesh): 4 s on 4 vCPUs (Intel Xeon)"}], "GGAs": [{"method": "BLYP", "program": "our DFT code", "structure_from": "BLYP", "calculation": "the dielectric response", "qualified_as": {"refractive index": "of the electrons alone, at long wavelengths; not at the measured wavelength"}, "values": {"static permittivity": 8.75, "electronic permittivity": 2.23, "refractive index": 1.49}, "minus_measured": {"static permittivity": 1.95, "electronic permittivity": 0.18}, "vCPU_hours": 0.01, "longest_run": "Our DFT code, BLYP DFPT Γ-point phonons, permittivity and Born charges with their ground state (3 atoms, 6×6×6 k-mesh): 9 s on 4 vCPUs (Intel Xeon)"}, {"method": "PBE", "program": "our DFT code", "structure_from": "PBE", "calculation": "the dielectric response", "qualified_as": {"refractive index": "of the electrons alone, at long wavelengths; not at the measured wavelength"}, "values": {"static permittivity": 8.72, "electronic permittivity": 2.26, "refractive index": 1.5}, "minus_measured": {"static permittivity": 1.92, "electronic permittivity": 0.21}, "vCPU_hours": 0.0033, "longest_run": "Our DFT code, PBE DFPT Γ-point phonons, permittivity and Born charges with their ground state (3 atoms, 6×6×6 k-mesh): 3 s on 4 vCPUs (Intel Xeon)"}, {"method": "PBEsol", "program": "our DFT code", "structure_from": "PBEsol", "calculation": "the dielectric response", "qualified_as": {"refractive index": "of the electrons alone, at long wavelengths; not at the measured wavelength"}, "values": {"static permittivity": 8.08, "electronic permittivity": 2.32, "refractive index": 1.52}, "minus_measured": {"static permittivity": 1.28, "electronic permittivity": 0.27}, "vCPU_hours": 0.013, "longest_run": "Our DFT code, PBEsol DFPT Γ-point phonons, permittivity and Born charges with their ground state (3 atoms, 6×6×6 k-mesh): 12 s on 4 vCPUs (Intel Xeon)"}, {"method": "PBEsol", "program": "our DFT code", "structure_from": "r²SCAN", "calculation": "the electrons' response", "qualified_as": {"electronic permittivity": "on the structure from r²SCAN", "refractive index": "on the structure from r²SCAN, of the electrons alone, at long wavelengths; not at the measured wavelength"}, "values": {"electronic permittivity": 2.32, "refractive index": 1.52}, "minus_measured": {"electronic permittivity": 0.27}, "vCPU_hours": 0.0067, "longest_run": "Our DFT code, PBEsol DFPT permittivity and Born charges with their ground state (3 atoms, 6×6×6 k-mesh): 4 s on 4 vCPUs (Intel Xeon)"}, {"method": "revPBE", "program": "our DFT code", "structure_from": "revPBE", "calculation": "the dielectric response", "qualified_as": {"refractive index": "of the electrons alone, at long wavelengths; not at the measured wavelength"}, "values": {"static permittivity": 9.9, "electronic permittivity": 2.22, "refractive index": 1.49}, "minus_measured": {"static permittivity": 3.1, "electronic permittivity": 0.17}, "vCPU_hours": 0.0078, "longest_run": "Our DFT code, revPBE DFPT Γ-point phonons, permittivity and Born charges with their ground state (3 atoms, 6×6×6 k-mesh): 7 s on 4 vCPUs (Intel Xeon)"}, {"method": "RPBE", "program": "our DFT code", "structure_from": "RPBE", "calculation": "the dielectric response", "qualified_as": {"refractive index": "of the electrons alone, at long wavelengths; not at the measured wavelength"}, "values": {"static permittivity": 10.2, "electronic permittivity": 2.21, "refractive index": 1.49}, "minus_measured": {"static permittivity": 3.4, "electronic permittivity": 0.16}, "vCPU_hours": 0.024, "longest_run": "Our DFT code, RPBE DFPT Γ-point phonons, permittivity and Born charges with their ground state (3 atoms, 6×6×6 k-mesh): 22 s on 4 vCPUs (Intel Xeon)"}], "GGAs with dispersion forces": [{"method": "PBE+D3", "program": "our DFT code", "structure_from": "PBE+D3", "calculation": "the dielectric response", "qualified_as": {"refractive index": "of the electrons alone, at long wavelengths; not at the measured wavelength"}, "values": {"static permittivity": 8.14, "electronic permittivity": 2.28, "refractive index": 1.51}, "minus_measured": {"static permittivity": 1.34, "electronic permittivity": 0.23}, "vCPU_hours": 0.0044, "longest_run": "Our DFT code, PBE+D3 DFPT Γ-point phonons, permittivity and Born charges with their ground state (3 atoms, 6×6×6 k-mesh): 4 s on 4 vCPUs (Intel Xeon)"}, {"method": "revPBE+D3", "program": "our DFT code", "structure_from": "revPBE+D3", "calculation": "the dielectric response", "qualified_as": {"refractive index": "of the electrons alone, at long wavelengths; not at the measured wavelength"}, "values": {"static permittivity": 8.52, "electronic permittivity": 2.25, "refractive index": 1.5}, "minus_measured": {"static permittivity": 1.72, "electronic permittivity": 0.2}, "vCPU_hours": 0.0089, "longest_run": "Our DFT code, revPBE+D3 DFPT Γ-point phonons, permittivity and Born charges with their ground state (3 atoms, 6×6×6 k-mesh): 8 s on 4 vCPUs (Intel Xeon)"}], "meta-GGAs": [{"method": "r²SCAN", "program": "our DFT code", "structure_from": "r²SCAN", "calculation": "the dielectric response", "qualified_as": {"refractive index": "of the electrons alone, at long wavelengths; not at the measured wavelength"}, "values": {"static permittivity": 7.21, "electronic permittivity": 2.19, "refractive index": 1.48}, "minus_measured": {"static permittivity": 0.41, "electronic permittivity": 0.14}, "vCPU_hours": 0.01, "longest_run": "Our DFT code, r²SCAN DFPT Γ-point phonons, permittivity and Born charges with their ground state (3 atoms, 6×6×6 k-mesh): 9 s on 4 vCPUs (Intel Xeon)"}, {"method": "r²SCAN", "program": "VASP 6.6.1", "structure_from": "r²SCAN", "calculation": "the dielectric response", "qualified_as": {"refractive index": "of the electrons alone, at long wavelengths; not at the measured wavelength"}, "notes": ["VASP calculated the response to a field from finite fields, and the vibrations at Γ from displacements in r²SCAN, for the crystal as our DFT code relaxed it."], "values": {"static permittivity": 7.31, "electronic permittivity": 2.19, "refractive index": 1.48}, "minus_measured": {"static permittivity": 0.51, "electronic permittivity": 0.14}}, {"method": "r²SCAN", "program": "our DFT code", "structure_from": "r²SCAN+rVV10", "calculation": "the dielectric response", "qualified_as": {"refractive index": "of the electrons alone, at long wavelengths; not at the measured wavelength"}, "values": {"electronic permittivity": 2.2, "refractive index": 1.48}, "minus_measured": {"electronic permittivity": 0.15}, "vCPU_hours": 0.11, "longest_run": "Our DFT code, r²SCAN+rVV10 finite-difference Γ-point phonons with their ground state (3 atoms, 6×6×6 k-mesh): 84 s on 4 vCPUs (Intel Xeon)", "time_is_shared_with": ["r²SCAN+rVV10"]}, {"method": "r²SCAN", "program": "our DFT code", "structure_from": "r²SCAN+D4", "calculation": "the dielectric response", "qualified_as": {"refractive index": "of the electrons alone, at long wavelengths; not at the measured wavelength"}, "values": {"electronic permittivity": 2.2, "refractive index": 1.48}, "minus_measured": {"electronic permittivity": 0.15}, "vCPU_hours": 0.014, "longest_run": "Our DFT code, r²SCAN+D4 finite-difference Γ-point phonons with their ground state (3 atoms, 6×6×6 k-mesh): 7 s on 4 vCPUs (Intel Xeon)", "time_is_shared_with": ["r²SCAN+D4"]}, {"method": "r²SCAN with independent particles and r²SCAN's gap", "program": "our DFT code", "structure_from": "r²SCAN", "calculation": "an absorption spectrum", "values": {"electronic permittivity": 2.24}, "minus_measured": {"electronic permittivity": 0.19}, "vCPU_hours": 0.02, "longest_run": "Our DFT code, r²SCAN single point with independent-particle optics (3 atoms, 432 k-points, 17 empty bands): 13 s on 4 vCPUs (Intel Xeon)", "time_is_shared_with": ["r²SCAN with independent particles and r²SCAN's gap, at 589 nm", "r²SCAN with independent particles and r²SCAN's gap, at long wavelengths"]}, {"method": "r²SCAN with independent particles and r²SCAN's gap, at 589 nm", "program": "our DFT code", "structure_from": "r²SCAN", "calculation": "an absorption spectrum", "qualified_as": {"refractive index": "not at the measured wavelength"}, "values": {"refractive index": 1.51}, "vCPU_hours": 0.02, "longest_run": "Our DFT code, r²SCAN single point with independent-particle optics (3 atoms, 432 k-points, 17 empty bands): 13 s on 4 vCPUs (Intel Xeon)", "time_is_shared_with": ["r²SCAN with independent particles and r²SCAN's gap", "r²SCAN with independent particles and r²SCAN's gap, at long wavelengths"]}, {"method": "r²SCAN with independent particles and r²SCAN's gap, at long wavelengths", "program": "our DFT code", "structure_from": "r²SCAN", "calculation": "an absorption spectrum", "qualified_as": {"refractive index": "not at the measured wavelength"}, "values": {"refractive index": 1.5}, "vCPU_hours": 0.02, "longest_run": "Our DFT code, r²SCAN single point with independent-particle optics (3 atoms, 432 k-points, 17 empty bands): 13 s on 4 vCPUs (Intel Xeon)", "time_is_shared_with": ["r²SCAN with independent particles and r²SCAN's gap", "r²SCAN with independent particles and r²SCAN's gap, at 589 nm"]}, {"method": "r²SCAN+D3", "program": "our DFT code", "structure_from": "r²SCAN+D3", "calculation": "the dielectric response", "qualified_as": {"refractive index": "of the electrons alone, at long wavelengths; not at the measured wavelength"}, "values": {"static permittivity": 7.02, "electronic permittivity": 2.2, "refractive index": 1.48}, "minus_measured": {"static permittivity": 0.22, "electronic permittivity": 0.15}, "vCPU_hours": 0.013, "longest_run": "Our DFT code, r²SCAN+D3 DFPT Γ-point phonons, permittivity and Born charges with their ground state (3 atoms, 6×6×6 k-mesh): 12 s on 4 vCPUs (Intel Xeon)"}, {"method": "r²SCAN+D4", "program": "our DFT code", "structure_from": "r²SCAN+D4", "calculation": "the dielectric response", "values": {"static permittivity": 7.11}, "minus_measured": {"static permittivity": 0.31}, "vCPU_hours": 0.014, "longest_run": "Our DFT code, r²SCAN+D4 finite-difference Γ-point phonons with their ground state (3 atoms, 6×6×6 k-mesh): 7 s on 4 vCPUs (Intel Xeon)", "time_is_shared_with": ["r²SCAN"]}, {"method": "r²SCAN+rVV10", "program": "our DFT code", "structure_from": "r²SCAN+rVV10", "calculation": "the dielectric response", "values": {"static permittivity": 6.95}, "minus_measured": {"static permittivity": 0.15}, "vCPU_hours": 0.11, "longest_run": "Our DFT code, r²SCAN+rVV10 finite-difference Γ-point phonons with their ground state (3 atoms, 6×6×6 k-mesh): 84 s on 4 vCPUs (Intel Xeon)", "time_is_shared_with": ["r²SCAN"]}], "hybrid functionals": [{"method": "B3LYP", "program": "our DFT code", "structure_from": "B3LYP", "calculation": "the dielectric response", "qualified_as": {"refractive index": "of the electrons alone, at long wavelengths; not at the measured wavelength"}, "values": {"static permittivity": 7.71, "electronic permittivity": 2.1, "refractive index": 1.45}, "minus_measured": {"static permittivity": 0.91, "electronic permittivity": 0.05}, "vCPU_hours": 0.3, "longest_run": "Our DFT code, B3LYP DFPT Γ-point phonons with their ground state (3 atoms, 6×6×6 k-mesh): 45 s on 16 vCPUs (Intel Xeon)"}, {"method": "HSE06", "program": "our DFT code", "structure_from": "HSE06", "calculation": "the dielectric response", "qualified_as": {"refractive index": "of the electrons alone, at long wavelengths; not at the measured wavelength"}, "values": {"static permittivity": 7.68, "electronic permittivity": 2.1, "refractive index": 1.45}, "minus_measured": {"static permittivity": 0.88, "electronic permittivity": 0.05}, "vCPU_hours": 0.13, "longest_run": "Our DFT code, HSE06 DFPT Γ-point phonons with their ground state (3 atoms, 6×6×6 k-mesh): 20 s on 16 vCPUs (AMD EPYC)"}, {"method": "HSE06", "program": "our DFT code", "structure_from": "r²SCAN", "calculation": "the electrons' response", "qualified_as": {"electronic permittivity": "on the structure from r²SCAN", "refractive index": "on the structure from r²SCAN, of the electrons alone, at long wavelengths; not at the measured wavelength"}, "values": {"electronic permittivity": 2.11, "refractive index": 1.45}, "minus_measured": {"electronic permittivity": 0.06}, "vCPU_hours": 0.049, "longest_run": "Our DFT code, HSE06 DFPT permittivity and Born charges with their ground state (3 atoms, 4×4×4 k-mesh): 9 s on 16 vCPUs (Intel Xeon)"}, {"method": "HSE06+D3", "program": "our DFT code", "structure_from": "HSE06+D3", "calculation": "the dielectric response", "qualified_as": {"refractive index": "of the electrons alone, at long wavelengths; not at the measured wavelength"}, "values": {"static permittivity": 7.09, "electronic permittivity": 2.12, "refractive index": 1.46}, "minus_measured": {"static permittivity": 0.29, "electronic permittivity": 0.07}, "vCPU_hours": 0.17, "longest_run": "Our DFT code, HSE06 single point (3 atoms, 4×4×4 k-mesh): 22 s on 16 vCPUs (Intel Xeon)"}, {"method": "HSEsol", "program": "our DFT code", "structure_from": "HSEsol", "calculation": "the dielectric response", "qualified_as": {"refractive index": "of the electrons alone, at long wavelengths; not at the measured wavelength"}, "values": {"static permittivity": 7.21, "electronic permittivity": 2.15, "refractive index": 1.46}, "minus_measured": {"static permittivity": 0.41, "electronic permittivity": 0.1}, "vCPU_hours": 0.14, "longest_run": "Our DFT code, HSEsol DFPT Γ-point phonons with their ground state (3 atoms, 6×6×6 k-mesh): 20 s on 16 vCPUs (Intel Xeon)"}, {"method": "PBE0", "program": "our DFT code", "structure_from": "PBE0", "calculation": "the dielectric response", "qualified_as": {"refractive index": "of the electrons alone, at long wavelengths; not at the measured wavelength"}, "values": {"static permittivity": 7.6, "electronic permittivity": 2.1, "refractive index": 1.45}, "minus_measured": {"static permittivity": 0.8, "electronic permittivity": 0.05}, "vCPU_hours": 0.1, "longest_run": "Our DFT code, PBE0 DFPT Γ-point phonons with their ground state (3 atoms, 6×6×6 k-mesh): 16 s on 16 vCPUs (Intel Xeon)"}, {"method": "r²SCAN with independent particles and HSE06's gap", "program": "our DFT code", "structure_from": "r²SCAN", "calculation": "an absorption spectrum", "values": {"electronic permittivity": 2.14}, "minus_measured": {"electronic permittivity": 0.09}, "vCPU_hours": 0.034, "longest_run": "Our DFT code, r²SCAN single point with independent-particle optics (3 atoms, 432 k-points, 17 empty bands): 10 s on 4 vCPUs (Intel Xeon)", "time_is_shared_with": ["r²SCAN with independent particles and HSE06's gap, at 589 nm", "r²SCAN with independent particles and HSE06's gap, at long wavelengths"]}, {"method": "r²SCAN with independent particles and HSE06's gap, at 589 nm", "program": "our DFT code", "structure_from": "r²SCAN", "calculation": "an absorption spectrum", "qualified_as": {"refractive index": "not at the measured wavelength"}, "values": {"refractive index": 1.47}, "vCPU_hours": 0.034, "longest_run": "Our DFT code, r²SCAN single point with independent-particle optics (3 atoms, 432 k-points, 17 empty bands): 10 s on 4 vCPUs (Intel Xeon)", "time_is_shared_with": ["r²SCAN with independent particles and HSE06's gap", "r²SCAN with independent particles and HSE06's gap, at long wavelengths"]}, {"method": "r²SCAN with independent particles and HSE06's gap, at long wavelengths", "program": "our DFT code", "structure_from": "r²SCAN", "calculation": "an absorption spectrum", "qualified_as": {"refractive index": "not at the measured wavelength"}, "values": {"refractive index": 1.46}, "vCPU_hours": 0.034, "longest_run": "Our DFT code, r²SCAN single point with independent-particle optics (3 atoms, 432 k-points, 17 empty bands): 10 s on 4 vCPUs (Intel Xeon)", "time_is_shared_with": ["r²SCAN with independent particles and HSE06's gap", "r²SCAN with independent particles and HSE06's gap, at 589 nm"]}, {"method": "r²SCAN0", "program": "our DFT code", "structure_from": "r²SCAN0", "calculation": "the dielectric response", "qualified_as": {"refractive index": "of the electrons alone, at long wavelengths; not at the measured wavelength"}, "values": {"static permittivity": 6.71, "electronic permittivity": 2.07, "refractive index": 1.44}, "minus_measured": {"static permittivity": -0.09, "electronic permittivity": 0.02}, "vCPU_hours": 0.16, "longest_run": "Our DFT code, r²SCAN0 DFPT permittivity and Born charges with their ground state (3 atoms, 4×4×4 k-mesh): 19 s on 16 vCPUs (Intel Xeon)"}, {"method": "r²SCANh", "program": "our DFT code", "structure_from": "r²SCANh", "calculation": "the dielectric response", "qualified_as": {"refractive index": "of the electrons alone, at long wavelengths; not at the measured wavelength"}, "values": {"static permittivity": 7.0, "electronic permittivity": 2.14, "refractive index": 1.46}, "minus_measured": {"static permittivity": 0.2, "electronic permittivity": 0.09}, "vCPU_hours": 0.11, "longest_run": "Our DFT code, r²SCANh DFPT Γ-point phonons with their ground state (3 atoms, 6×6×6 k-mesh): 18 s on 16 vCPUs (Intel Xeon)"}], "GW and the Bethe–Salpeter equation": [{"method": "r²SCAN with independent particles and G₀W₀'s gap", "program": "our DFT code", "structure_from": "r²SCAN", "calculation": "an absorption spectrum", "values": {"electronic permittivity": 2.02}, "minus_measured": {"electronic permittivity": -0.03}, "vCPU_hours": 0.59, "longest_run": "Our DFT code, G₀W₀@r²SCAN quasiparticle energies with their ground state (3 atoms, 2×2×2 k-mesh, 1,354 bands, 600 eV screening cutoff): 7.0 min on 4 vCPUs (Intel Xeon)", "time_is_shared_with": ["r²SCAN with independent particles and G₀W₀'s gap, at 589 nm", "r²SCAN with independent particles and G₀W₀'s gap, at long wavelengths"]}, {"method": "r²SCAN with independent particles and G₀W₀'s gap, at 589 nm", "program": "our DFT code", "structure_from": "r²SCAN", "calculation": "an absorption spectrum", "qualified_as": {"refractive index": "not at the measured wavelength"}, "notes": ["A shift to G₀W₀'s gap, with no excitons to draw the absorption back down, tends to make the index and its dispersion too low, most where the gap is wide."], "values": {"refractive index": 1.43}, "vCPU_hours": 0.59, "longest_run": "Our DFT code, G₀W₀@r²SCAN quasiparticle energies with their ground state (3 atoms, 2×2×2 k-mesh, 1,354 bands, 600 eV screening cutoff): 7.0 min on 4 vCPUs (Intel Xeon)", "time_is_shared_with": ["r²SCAN with independent particles and G₀W₀'s gap", "r²SCAN with independent particles and G₀W₀'s gap, at long wavelengths"]}, {"method": "r²SCAN with independent particles and G₀W₀'s gap, at long wavelengths", "program": "our DFT code", "structure_from": "r²SCAN", "calculation": "an absorption spectrum", "qualified_as": {"refractive index": "not at the measured wavelength"}, "notes": ["A shift to G₀W₀'s gap, with no excitons to draw the absorption back down, tends to make the index and its dispersion too low, most where the gap is wide."], "values": {"refractive index": 1.42}, "vCPU_hours": 0.59, "longest_run": "Our DFT code, G₀W₀@r²SCAN quasiparticle energies with their ground state (3 atoms, 2×2×2 k-mesh, 1,354 bands, 600 eV screening cutoff): 7.0 min on 4 vCPUs (Intel Xeon)", "time_is_shared_with": ["r²SCAN with independent particles and G₀W₀'s gap", "r²SCAN with independent particles and G₀W₀'s gap, at 589 nm"]}]}}